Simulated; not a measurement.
{"formula": "Cr", "space_group": "Im-3m", "property": "Sommerfeld coefficient", "units": {"Sommerfeld coefficient": "mJ/(mol K²)"}, "notes": ["A measured coefficient includes the enhancement of the electrons' mass by phonons and by spin fluctuations.", "The measured volume is a single paper's, mostly at room temperature, and other papers' can differ from it by 1 or 2%.", "A value from a ground state's bands leaves out spin–orbit coupling.", "The starting structure is a measured one from the Crystallography Open Database, with 1 atom in the primitive cell.", "Each ground state has the lowest of a few collinear magnetic orders, which needn't be the real crystal's.", "A method without structure_from relaxed the crystal itself. Its time sums all of its runs on this crystal, with any search of magnetic orders. A method with structure_from starts from that ground state, whose runs its time leaves out, and so does one with relaxed_again_from, which then relaxes the crystal by its own method. Runs on elements and free atoms, which many crystals share, are mostly left out too. Machines differ, so like runs' times can differ severalfold. K-points are counted before symmetry."], "measured": [{"quantity": "Sommerfeld coefficient", "value": 1.3, "conditions": "roughly, from 1.8 to 10 K, from the specific heat", "source": "Galkin et al., Physica B: Condensed Matter, 2003"}], "calculated": {"the local density approximation": [{"method": "LDA's bands alone, averaged over about 0.1 eV", "program": "our DFT code", "values": {"Sommerfeld coefficient": 1.55}, "minus_measured": {"Sommerfeld coefficient": 0.25}, "volume_above_measured_percent": -9.6, "magnetic_order": "none", "vCPU_hours": 0.068, "longest_run": "Our DFT code, LDA relaxation (2 atoms, 3,456 k-points, spin-polarised, 6 steps): 8 s on 4 vCPUs (AMD EPYC)"}], "GGAs": [{"method": "AM05's bands alone, averaged over about 0.1 eV", "program": "VASP 6.6.1", "values": {"Sommerfeld coefficient": 1.55}, "minus_measured": {"Sommerfeld coefficient": 0.25}, "volume_above_measured_percent": -7.4, "magnetic_order": "none"}, {"method": "BLYP's bands alone, averaged over about 0.1 eV", "program": "our DFT code", "qualified_as": {"Sommerfeld coefficient": "in its own antiferromagnetic order"}, "values": {"Sommerfeld coefficient": 0.728}, "minus_measured": {"Sommerfeld coefficient": -0.572}, "volume_above_measured_percent": 2.0, "magnetic_order": "antiferromagnetic", "vCPU_hours": 0.11, "longest_run": "Our DFT code, BLYP relaxation (2 atoms, 3,456 k-points, spin-polarised, 5 steps): 16 s on 4 vCPUs (Intel Xeon)"}, {"method": "PBE's bands alone, averaged over about 0.1 eV", "program": "our DFT code", "qualified_as": {"Sommerfeld coefficient": "in its own antiferromagnetic order"}, "values": {"Sommerfeld coefficient": 0.74}, "minus_measured": {"Sommerfeld coefficient": -0.56}, "volume_above_measured_percent": -1.9, "magnetic_order": "antiferromagnetic", "vCPU_hours": 0.099, "longest_run": "Our DFT code, PBE single point (4 atoms, 2,000 k-points, spin-polarised, light settings): 9 s on 4 vCPUs (AMD EPYC)"}, {"method": "PBEsol's bands alone, averaged over about 0.1 eV", "program": "our DFT code", "values": {"Sommerfeld coefficient": 1.54}, "minus_measured": {"Sommerfeld coefficient": 0.24}, "volume_above_measured_percent": -7.1, "magnetic_order": "none", "vCPU_hours": 0.099, "longest_run": "Our DFT code, PBEsol single point (4 atoms, 2,000 k-points, spin-polarised, light settings): 12 s on 4 vCPUs (Intel Xeon)"}, {"method": "revPBE's bands alone, averaged over about 0.1 eV", "program": "our DFT code", "qualified_as": {"Sommerfeld coefficient": "in its own antiferromagnetic order"}, "values": {"Sommerfeld coefficient": 0.645}, "minus_measured": {"Sommerfeld coefficient": -0.655}, "volume_above_measured_percent": 1.0, "magnetic_order": "antiferromagnetic", "vCPU_hours": 0.09, "longest_run": "Our DFT code, revPBE single point (4 atoms, 2,000 k-points, spin-polarised, light settings): 14 s on 4 vCPUs (Intel Xeon)"}, {"method": "RPBE's bands alone, averaged over about 0.1 eV", "program": "our DFT code", "qualified_as": {"Sommerfeld coefficient": "in its own antiferromagnetic order"}, "values": {"Sommerfeld coefficient": 0.612}, "minus_measured": {"Sommerfeld coefficient": -0.688}, "volume_above_measured_percent": 2.3, "magnetic_order": "antiferromagnetic", "vCPU_hours": 0.091, "longest_run": "Our DFT code, RPBE relaxation (2 atoms, 8,788 k-points, spin-polarised, 5 steps): 12 s on 4 vCPUs (Intel Xeon)"}], "GGAs with dispersion forces": [{"method": "BEEF-vdW's bands alone, averaged over about 0.1 eV", "program": "VASP 6.6.1", "qualified_as": {"Sommerfeld coefficient": "in its own antiferromagnetic order"}, "values": {"Sommerfeld coefficient": 0.637}, "minus_measured": {"Sommerfeld coefficient": -0.663}, "volume_above_measured_percent": 0.5, "magnetic_order": "antiferromagnetic"}, {"method": "optB86b-vdW's bands alone, averaged over about 0.1 eV", "program": "VASP 6.6.1", "qualified_as": {"Sommerfeld coefficient": "in its own antiferromagnetic order"}, "values": {"Sommerfeld coefficient": 0.843}, "minus_measured": {"Sommerfeld coefficient": -0.457}, "volume_above_measured_percent": -4.6, "magnetic_order": "antiferromagnetic"}, {"method": "optB88-vdW's bands alone, averaged over about 0.1 eV", "program": "VASP 6.6.1", "qualified_as": {"Sommerfeld coefficient": "in its own antiferromagnetic order"}, "values": {"Sommerfeld coefficient": 0.731}, "minus_measured": {"Sommerfeld coefficient": -0.569}, "volume_above_measured_percent": -2.9, "magnetic_order": "antiferromagnetic"}, {"method": "PBE+D3's bands alone, averaged over about 0.1 eV", "program": "our DFT code", "qualified_as": {"Sommerfeld coefficient": "in its own antiferromagnetic order"}, "values": {"Sommerfeld coefficient": 0.911}, "minus_measured": {"Sommerfeld coefficient": -0.389}, "volume_above_measured_percent": -5.3, "magnetic_order": "antiferromagnetic", "vCPU_hours": 0.1, "longest_run": "Our DFT code, PBE+D3 single point (2 atoms, 2,916 k-points, spin-polarised, light settings): 10 s on 4 vCPUs (AMD EPYC)"}, {"method": "rev-vdW-DF2's bands alone, averaged over about 0.1 eV", "program": "VASP 6.6.1", "qualified_as": {"Sommerfeld coefficient": "in its own antiferromagnetic order"}, "values": {"Sommerfeld coefficient": 0.895}, "minus_measured": {"Sommerfeld coefficient": -0.405}, "volume_above_measured_percent": -4.5, "magnetic_order": "antiferromagnetic, undecided"}, {"method": "revPBE+D3's bands alone, averaged over about 0.1 eV", "program": "our DFT code", "qualified_as": {"Sommerfeld coefficient": "in its own antiferromagnetic order"}, "values": {"Sommerfeld coefficient": 0.821}, "minus_measured": {"Sommerfeld coefficient": -0.479}, "volume_above_measured_percent": -6.2, "magnetic_order": "antiferromagnetic", "vCPU_hours": 0.11, "longest_run": "Our DFT code, revPBE+D3 relaxation (2 atoms, 10,976 k-points, spin-polarised, 4 steps): 14 s on 4 vCPUs (AMD EPYC)"}, {"method": "rVV10's bands alone, averaged over about 0.1 eV", "program": "VASP 6.6.1", "qualified_as": {"Sommerfeld coefficient": "in its own antiferromagnetic order"}, "values": {"Sommerfeld coefficient": 0.972}, "minus_measured": {"Sommerfeld coefficient": -0.328}, "volume_above_measured_percent": -1.4, "magnetic_order": "antiferromagnetic, undecided"}, {"method": "vdW-DF-cx's bands alone, averaged over about 0.1 eV", "program": "VASP 6.6.1", "qualified_as": {"Sommerfeld coefficient": "in its own antiferromagnetic order"}, "values": {"Sommerfeld coefficient": 1.02}, "minus_measured": {"Sommerfeld coefficient": -0.28}, "volume_above_measured_percent": -5.9, "magnetic_order": "antiferromagnetic, undecided"}, {"method": "vdW-DF2's bands alone, averaged over about 0.1 eV", "program": "VASP 6.6.1", "qualified_as": {"Sommerfeld coefficient": "in its own antiferromagnetic order"}, "values": {"Sommerfeld coefficient": 0.736}, "minus_measured": {"Sommerfeld coefficient": -0.564}, "volume_above_measured_percent": 3.6, "magnetic_order": "antiferromagnetic"}, {"method": "vdW-DF3-opt2's bands alone, averaged over about 0.1 eV", "program": "VASP 6.6.1", "qualified_as": {"Sommerfeld coefficient": "in its own antiferromagnetic order"}, "values": {"Sommerfeld coefficient": 0.986}, "minus_measured": {"Sommerfeld coefficient": -0.314}, "volume_above_measured_percent": -4.9, "magnetic_order": "antiferromagnetic, undecided"}], "meta-GGAs": [{"method": "LAK's bands alone, averaged over about 0.1 eV", "program": "VASP 6.6.1", "qualified_as": {"Sommerfeld coefficient": "since those have a gap"}, "values": {"Sommerfeld coefficient": 0.0}, "minus_measured": {"Sommerfeld coefficient": -1.3}, "volume_above_measured_percent": 14.9, "magnetic_order": "antiferromagnetic"}, {"method": "MS2's bands alone, averaged over about 0.1 eV", "program": "VASP 6.6.1", "qualified_as": {"Sommerfeld coefficient": "in its own antiferromagnetic order"}, "values": {"Sommerfeld coefficient": 0.516}, "minus_measured": {"Sommerfeld coefficient": -0.784}, "volume_above_measured_percent": 1.2, "magnetic_order": "antiferromagnetic"}, {"method": "OFR2's bands alone, averaged over about 0.1 eV", "program": "VASP 6.6.1", "qualified_as": {"Sommerfeld coefficient": "in its own antiferromagnetic order"}, "values": {"Sommerfeld coefficient": 0.555}, "minus_measured": {"Sommerfeld coefficient": -0.745}, "volume_above_measured_percent": -2.2, "magnetic_order": "antiferromagnetic"}, {"method": "revTPSS's bands alone, averaged over about 0.1 eV", "program": "VASP 6.6.1", "qualified_as": {"Sommerfeld coefficient": "in its own antiferromagnetic order"}, "values": {"Sommerfeld coefficient": 0.623}, "minus_measured": {"Sommerfeld coefficient": -0.677}, "volume_above_measured_percent": -3.9, "magnetic_order": "antiferromagnetic"}, {"method": "r²SCAN's bands alone, averaged over about 0.1 eV", "program": "our DFT code", "qualified_as": {"Sommerfeld coefficient": "in its own antiferromagnetic order"}, "values": {"Sommerfeld coefficient": 0.243}, "minus_measured": {"Sommerfeld coefficient": -1.057}, "volume_above_measured_percent": 8.3, "magnetic_order": "antiferromagnetic", "vCPU_hours": 0.34, "longest_run": "Our DFT code, r²SCAN single point (2 atoms, 2,916 k-points, spin-polarised, light settings): 43 s on 4 vCPUs (AMD EPYC)"}, {"method": "r²SCAN's bands alone, averaged over about 0.1 eV", "program": "VASP 6.6.1", "qualified_as": {"Sommerfeld coefficient": "in its own antiferromagnetic order"}, "values": {"Sommerfeld coefficient": 0.237}, "minus_measured": {"Sommerfeld coefficient": -1.063}, "volume_above_measured_percent": 8.4, "magnetic_order": "antiferromagnetic"}, {"method": "r²SCAN+D3's bands alone, averaged over about 0.1 eV", "program": "our DFT code", "qualified_as": {"Sommerfeld coefficient": "in its own antiferromagnetic order"}, "values": {"Sommerfeld coefficient": 0.296}, "minus_measured": {"Sommerfeld coefficient": -1.004}, "volume_above_measured_percent": 5.7, "magnetic_order": "antiferromagnetic", "vCPU_hours": 0.22, "longest_run": "Our DFT code, r²SCAN+D3 single point (4 atoms, 2,000 k-points, spin-polarised, light settings): 33 s on 4 vCPUs (Intel Xeon)"}, {"method": "r²SCAN+D4's bands alone, averaged over about 0.1 eV", "program": "our DFT code", "qualified_as": {"Sommerfeld coefficient": "in its own antiferromagnetic order"}, "values": {"Sommerfeld coefficient": 0.274}, "minus_measured": {"Sommerfeld coefficient": -1.026}, "volume_above_measured_percent": 6.8, "magnetic_order": "antiferromagnetic", "vCPU_hours": 0.2, "longest_run": "Our DFT code, r²SCAN+D4 single point (4 atoms, 2,000 k-points, spin-polarised, light settings): 29 s on 4 vCPUs (Intel Xeon)"}, {"method": "r²SCAN+rVV10's bands alone, averaged over about 0.1 eV", "program": "our DFT code", "qualified_as": {"Sommerfeld coefficient": "in its own antiferromagnetic order"}, "values": {"Sommerfeld coefficient": 0.28}, "minus_measured": {"Sommerfeld coefficient": -1.02}, "volume_above_measured_percent": 6.5, "magnetic_order": "antiferromagnetic", "vCPU_hours": 0.23, "longest_run": "Our DFT code, r²SCAN+rVV10 single point with band energies (2 atoms, 8,788 k-points, bands at 891 k-points, spin-polarised): 22 s on 4 vCPUs (Intel Xeon)"}, {"method": "SCAN's bands alone, averaged over about 0.1 eV", "program": "VASP 6.6.1", "qualified_as": {"Sommerfeld coefficient": "in its own antiferromagnetic order"}, "values": {"Sommerfeld coefficient": 0.367}, "minus_measured": {"Sommerfeld coefficient": -0.933}, "volume_above_measured_percent": 4.4, "magnetic_order": "antiferromagnetic"}], "hybrid functionals": [{"method": "PBE0's bands alone, averaged over about 0.1 eV", "program": "our DFT code", "qualified_as": {"Sommerfeld coefficient": "since those have a gap"}, "values": {"Sommerfeld coefficient": 0.0}, "minus_measured": {"Sommerfeld coefficient": -1.3}, "volume_above_measured_percent": 18.1, "magnetic_order": "antiferromagnetic", "vCPU_hours": 5.0, "longest_run": "Our DFT code, PBE0 relaxation (2 atoms, 2,048 k-points, spin-polarised, 5 steps): 8.9 min on 16 vCPUs (Intel Xeon)"}, {"method": "r²SCAN0's bands alone, averaged over about 0.1 eV", "program": "our DFT code", "qualified_as": {"Sommerfeld coefficient": "since those have a gap"}, "values": {"Sommerfeld coefficient": 0.0}, "minus_measured": {"Sommerfeld coefficient": -1.3}, "volume_above_measured_percent": 21.6, "magnetic_order": "antiferromagnetic", "vCPU_hours": 3.3, "longest_run": "Our DFT code, r²SCAN0 relaxation (2 atoms, 2,048 k-points, spin-polarised, 5 steps): 4.7 min on 16 vCPUs (AMD EPYC)"}]}, "without_a_value": [{"methods": ["PBE+U in our DFT code"], "why": "Our set-up doesn't run it: PBE+U's Hubbard U and elements' energies were fitted to oxides, and don't hold in an alloy."}]}